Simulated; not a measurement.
{"formula": "GeTe", "space_group": "R3m", "property": "band gap", "units": {"band gap": "eV", "least direct gap": "eV"}, "notes": ["A measured gap includes the effects of vibrations and of spin–orbit coupling, which usually narrow it, and an optical one is lower again by the exciton's binding. Where the gap is indirect, a value that isn't said to be direct or indirect may be the lowest direct gap.", "A calculated gap leaves out vibrations, spin–orbit coupling and excitons, unless its method names them. A gap of 0 means none, or one under 0.05 eV.", "The starting structure is a calculated one from the Materials Project, with 2 atoms in the primitive cell.", "A method without structure_from relaxed the crystal itself. Its time sums all of its runs on this crystal, with any search of magnetic orders. A method with structure_from starts from that ground state, whose runs its time leaves out, and so does one with relaxed_again_from, which then relaxes the crystal by its own method. Runs on elements and free atoms, which many crystals share, are mostly left out too. Machines differ, so like runs' times can differ severalfold. K-points are counted before symmetry."], "caution": "Some of these results are doubtful; see the notes after them.", "measured": [{"quantity": "band gap", "value": 0.6, "conditions": "at an unstated temperature, taken here to be of the form with space group R3m", "source": "quoted by Nakamura et al., Scientific Reports, 2020"}], "calculated": {"the local density approximation": [{"method": "LDA", "program": "our DFT code", "values": {"band gap": 0.36, "least direct gap": 0.49}, "minus_measured": {"band gap": -0.24}, "vCPU_hours": 0.031, "longest_run": "Our DFT code, LDA relaxation (2 atoms, 7×7×7 k-mesh, 9 steps): 5 s on 4 vCPUs (AMD EPYC)"}], "GGAs": [{"method": "AM05", "program": "VASP 6.6.1", "values": {"band gap": 0.41, "least direct gap": 0.56}, "minus_measured": {"band gap": -0.19}}, {"method": "BLYP", "program": "our DFT code", "caution": "Some of these results are doubtful; see the notes after them.", "values": {"band gap": 0.63, "least direct gap": 1.13}, "minus_measured": {"band gap": 0.03}, "vCPU_hours": 0.042, "longest_run": "Our DFT code, BLYP relaxation (2 atoms, 675 k-points, 7 steps): 7 s on 4 vCPUs (AMD EPYC)", "notes_on_the_results": {"notes": ["Its layers, chains or molecules are all but unbound in this functional, so its volume probably depends on where the relaxation stopped."]}}, {"method": "PBE", "program": "our DFT code", "values": {"band gap": 0.56, "least direct gap": 0.76}, "minus_measured": {"band gap": -0.04}, "vCPU_hours": 0.029, "longest_run": "Our DFT code, PBE relaxation (2 atoms, 9×9×9 k-mesh, 6 steps): 5 s on 4 vCPUs (AMD EPYC)"}, {"method": "PBEsol", "program": "our DFT code", "values": {"band gap": 0.4, "least direct gap": 0.52}, "minus_measured": {"band gap": -0.2}, "vCPU_hours": 0.032, "longest_run": "Our DFT code, PBEsol single point with band energies (2 atoms, 432 k-points, bands at 11 k-points): 6 s on 4 vCPUs (Intel Xeon)"}, {"method": "revPBE", "program": "our DFT code", "values": {"band gap": 0.59, "least direct gap": 0.85}, "minus_measured": {"band gap": -0.01}, "vCPU_hours": 0.034, "longest_run": "Our DFT code, revPBE relaxation (2 atoms, 9×9×9 k-mesh, 6 steps): 6 s on 4 vCPUs (AMD EPYC)"}, {"method": "RPBE", "program": "our DFT code", "values": {"band gap": 0.6, "least direct gap": 0.89}, "minus_measured": {"band gap": 0.0}, "vCPU_hours": 0.038, "longest_run": "Our DFT code, RPBE relaxation (2 atoms, 9×9×9 k-mesh, 6 steps): 6 s on 4 vCPUs (AMD EPYC)"}], "GGAs with dispersion forces": [{"method": "BEEF-vdW", "program": "VASP 6.6.1", "values": {"band gap": 0.64, "least direct gap": 0.96}, "minus_measured": {"band gap": 0.04}}, {"method": "optB86b-vdW", "program": "VASP 6.6.1", "values": {"band gap": 0.53, "least direct gap": 0.7}, "minus_measured": {"band gap": -0.07}}, {"method": "optB88-vdW", "program": "VASP 6.6.1", "values": {"band gap": 0.62, "least direct gap": 0.83}, "minus_measured": {"band gap": 0.02}}, {"method": "PBE+D3", "program": "our DFT code", "caution": "Some of these results are doubtful; see the notes after them.", "values": {"band gap": 0.54, "least direct gap": 0.8}, "minus_measured": {"band gap": -0.06}, "vCPU_hours": 0.039, "longest_run": "Our DFT code, PBE+D3 relaxation (2 atoms, 9×9×9 k-mesh, 6 steps): 6 s on 4 vCPUs (AMD EPYC)"}, {"method": "rev-vdW-DF2", "program": "VASP 6.6.1", "values": {"band gap": 0.54, "least direct gap": 0.72}, "minus_measured": {"band gap": -0.06}}, {"method": "rVV10", "program": "VASP 6.6.1", "values": {"band gap": 0.63, "least direct gap": 0.87}, "minus_measured": {"band gap": 0.03}}, {"method": "vdW-DF-cx", "program": "VASP 6.6.1", "values": {"band gap": 0.45, "least direct gap": 0.59}, "minus_measured": {"band gap": -0.15}}, {"method": "vdW-DF2", "program": "VASP 6.6.1", "values": {"band gap": 0.75, "least direct gap": 1.09}, "minus_measured": {"band gap": 0.15}}, {"method": "vdW-DF3-opt2", "program": "VASP 6.6.1", "values": {"band gap": 0.53, "least direct gap": 0.7}, "minus_measured": {"band gap": -0.07}}], "meta-GGAs": [{"method": "LAK", "program": "VASP 6.6.1", "values": {"band gap": 0.47, "least direct gap": 1.16}, "minus_measured": {"band gap": -0.13}}, {"method": "MS2", "program": "VASP 6.6.1", "values": {"band gap": 0.35, "least direct gap": 0.47}, "minus_measured": {"band gap": -0.25}}, {"method": "OFR2", "program": "VASP 6.6.1", "values": {"band gap": 0.45, "least direct gap": 0.61}, "minus_measured": {"band gap": -0.15}}, {"method": "revTPSS", "program": "VASP 6.6.1", "values": {"band gap": 0.49, "least direct gap": 0.69}, "minus_measured": {"band gap": -0.11}}, {"method": "r²SCAN", "program": "our DFT code", "values": {"band gap": 0.58, "least direct gap": 0.86}, "minus_measured": {"band gap": -0.02}, "vCPU_hours": 0.038, "longest_run": "Our DFT code, r²SCAN relaxation (2 atoms, 7×7×7 k-mesh, 7 steps): 6 s on 4 vCPUs (AMD EPYC)"}, {"method": "r²SCAN", "program": "VASP 6.6.1", "values": {"band gap": 0.58, "least direct gap": 0.84}, "minus_measured": {"band gap": -0.02}}, {"method": "r²SCAN+D4", "program": "our DFT code", "values": {"band gap": 0.57, "least direct gap": 0.87}, "minus_measured": {"band gap": -0.03}, "vCPU_hours": 0.049, "longest_run": "Our DFT code, r²SCAN+D4 relaxation (2 atoms, 9×9×9 k-mesh, 6 steps): 11 s on 4 vCPUs (Intel Xeon 6975P-C)"}, {"method": "r²SCAN+rVV10", "program": "our DFT code", "values": {"band gap": 0.51, "least direct gap": 0.73}, "minus_measured": {"band gap": -0.09}, "vCPU_hours": 0.054, "longest_run": "Our DFT code, r²SCAN+rVV10 single point with band energies (2 atoms, 432 k-points, bands at 249 k-points): 11 s on 4 vCPUs (Intel Xeon Platinum 8488C)"}, {"method": "SCAN", "program": "VASP 6.6.1", "values": {"band gap": 0.42, "least direct gap": 0.51}, "minus_measured": {"band gap": -0.18}}, {"method": "r²SCAN+rVV10, corrected for spin–orbit coupling", "program": "our DFT code", "structure_from": "r²SCAN+rVV10", "spin_orbit_shift_from": {"band gap": "r²SCAN+rVV10+SOC in our DFT code", "least direct gap": "r²SCAN+rVV10+SOC in our DFT code"}, "values": {"band gap": 0.43, "least direct gap": 0.7}, "minus_measured": {"band gap": -0.17}, "vCPU_hours": 0.0089, "longest_run": "Our DFT code, r²SCAN+rVV10+SOC single point with band energies (2 atoms, 6×6×6 k-mesh, bands at 10 k-points): 8 s on 4 vCPUs (Intel Xeon Platinum 8259CL)"}, {"method": "r²SCAN, corrected for spin–orbit coupling", "program": "our DFT code", "structure_from": "r²SCAN", "spin_orbit_shift_from": {"band gap": "r²SCAN+SOC in our DFT code", "least direct gap": "r²SCAN+SOC in our DFT code"}, "values": {"band gap": 0.49, "least direct gap": 0.84}, "minus_measured": {"band gap": -0.11}, "vCPU_hours": 0.0056, "longest_run": "Our DFT code, r²SCAN+SOC single point with band energies (2 atoms, 6×6×6 k-mesh, bands at 11 k-points): 5 s on 4 vCPUs (AMD EPYC)"}], "hybrid functionals": [{"method": "B3LYP", "program": "our DFT code", "caution": "Some of these results are doubtful; see the notes after them.", "values": {"band gap": 2.79, "least direct gap": 2.86}, "minus_measured": {"band gap": 2.19}, "vCPU_hours": 0.89, "longest_run": "Our DFT code, B3LYP relaxation (2 atoms, 196 k-points, 38 steps): 1.7 min on 16 vCPUs (AMD EPYC)", "notes_on_the_results": {"notes": ["Its relaxation moved far from the starting structure, so its bonding may differ from the real crystal's.", "Its layers, chains or molecules are all but unbound in this functional, so its volume probably depends on where the relaxation stopped."]}}, {"method": "HSEsol", "program": "our DFT code", "is_fitted_to_such_measurements": true, "notes": ["HSEsol keeps HSE06's screening length, which HSE06's authors chose partly by its agreement with 13 solids' measured band gaps, and this crystal may have been among them."], "values": {"band gap": 0.64, "least direct gap": 0.89}, "minus_measured": {"band gap": 0.04}, "vCPU_hours": 1.3, "longest_run": "Our DFT code, HSEsol relaxation (2 atoms, 196 k-points, 7 steps): 4.0 min on 16 vCPUs (Intel Xeon)"}, {"method": "PBE0", "program": "our DFT code", "notes": ["PBE0 is meant for wide gaps. In our tests, those that it put under 5 eV were 0.5 eV too wide on average, though ZnO's and AgCl's were a little too narrow."], "values": {"band gap": 1.23, "least direct gap": 1.6}, "minus_measured": {"band gap": 0.63}, "vCPU_hours": 0.19, "longest_run": "Our DFT code, PBE0 relaxation (2 atoms, 196 k-points, 6 steps): 13 s on 16 vCPUs (AMD EPYC)"}, {"method": "r²SCAN0", "program": "our DFT code", "notes": ["r²SCAN0 is meant for wide gaps. In our tests, those that it put under 5 eV were 0.8 eV too wide on average."], "values": {"band gap": 1.28, "least direct gap": 1.74}, "minus_measured": {"band gap": 0.68}, "vCPU_hours": 0.19, "longest_run": "Our DFT code, r²SCAN0 relaxation (2 atoms, 196 k-points, 6 steps): 13 s on 16 vCPUs (AMD EPYC)"}, {"method": "r²SCANh", "program": "our DFT code", "values": {"band gap": 0.84, "least direct gap": 1.21}, "minus_measured": {"band gap": 0.24}, "vCPU_hours": 0.25, "longest_run": "Our DFT code, r²SCANh single point (2 atoms, 7×7×7 k-mesh): 25 s on 16 vCPUs (Intel Xeon)"}]}, "notes_on_the_results": {"notes_on_several_methods": [{"methods": ["PBE+D3", "revPBE+D3", "r²SCAN+D3", "HSE06+D3"], "note": "D3's coefficients change steeply with this crystal's size, which may have given it a false cell, energy, modulus or magnetic order."}]}}